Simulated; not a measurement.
{"formula": "BeTe", "space_group": "F-43m", "property": "stiffness", "units": {"bulk modulus": "GPa"}, "notes": ["Crystals usually soften as they warm, so a modulus that is measured at room temperature tends to lie below the true one at 0 K.", "The starting structure is a calculated one from the Materials Project, with 2 atoms in the primitive cell.", "A method without structure_from relaxed the crystal itself. Its time sums all of its runs on this crystal, with any search of magnetic orders. A method with structure_from starts from that ground state, whose runs its time leaves out, and so does one with relaxed_again_from, which then relaxes the crystal by its own method. Runs on elements and free atoms, which many crystals share, are mostly left out too. Machines differ, so like runs' times can differ severalfold. K-points are counted before symmetry."], "measured": [{"quantity": "bulk modulus", "value": 66.8, "source": "quoted by Rai et al., Fizika i Tekhnika Poluprovodnikov, 2014"}], "calculated": {"learned potentials": [{"method": "PET-MAD, Reuss's bound at 300 K, on a structure that the potential relaxed and DFT didn't", "program": "the learned potential PET-MAD", "relaxed_again_from": "r²SCAN", "calculation": "quasi-harmonic phonons in a learned potential", "values": {"bulk modulus": 53.3}, "details": {"bulk modulus": "and 56.0 at 0 K without vibrations"}, "minus_measured": {"bulk modulus": -13.5}, "vCPU_hours": 0.051, "longest_run": "The learned potential PET-MAD, relaxation, and quasi-harmonic phonons in supercells (2-atom unit cell): 37 s on 4 vCPUs (AMD EPYC)"}, {"method": "PET-OMAD, Reuss's bound at 300 K, on a structure that the potential relaxed and DFT didn't", "program": "the learned potential PET-OMAD", "relaxed_again_from": "r²SCAN", "calculation": "quasi-harmonic phonons in a learned potential", "values": {"bulk modulus": 56.4}, "details": {"bulk modulus": "and 58.6 at 0 K without vibrations"}, "minus_measured": {"bulk modulus": -10.4}, "vCPU_hours": 0.062, "longest_run": "The learned potential PET-OMAD, relaxation, and quasi-harmonic phonons in supercells (2-atom unit cell): 39 s on 4 vCPUs (AMD EPYC)"}, {"method": "PET-OMat, Reuss's bound at 300 K, on a structure that the potential relaxed and DFT didn't", "program": "the learned potential PET-OMat", "relaxed_again_from": "r²SCAN", "calculation": "quasi-harmonic phonons in a learned potential", "values": {"bulk modulus": 53.1}, "details": {"bulk modulus": "and 55.3 at 0 K without vibrations"}, "minus_measured": {"bulk modulus": -13.7}, "vCPU_hours": 0.048, "longest_run": "The learned potential PET-OMat, relaxation, and quasi-harmonic phonons in supercells (2-atom unit cell): 29 s on 4 vCPUs (AMD EPYC)"}], "the local density approximation": [{"method": "LDA", "program": "our DFT code", "structure_from": "LDA", "calculation": "small strains", "values": {"bulk modulus": 63.5}, "minus_measured": {"bulk modulus": -3.3}, "vCPU_hours": 0.02, "longest_run": "Our DFT code, LDA relaxation in a fixed cell for the elastic constants (2 atoms, 432 k-points, 3 steps): 13 s on 4 vCPUs (Intel Xeon)"}], "GGAs": [{"method": "AM05", "program": "VASP 6.6.1", "structure_from": "AM05", "calculation": "small strains", "values": {"bulk modulus": 58.1}, "minus_measured": {"bulk modulus": -8.7}}, {"method": "BLYP", "program": "our DFT code", "structure_from": "BLYP", "calculation": "small strains", "values": {"bulk modulus": 50.8}, "minus_measured": {"bulk modulus": -16.0}, "vCPU_hours": 0.018, "longest_run": "Our DFT code, BLYP relaxation in a fixed cell for the elastic constants (2 atoms, 7×7×7 k-mesh, 3 steps): 12 s on 4 vCPUs (Intel Xeon)"}, {"method": "PBE", "program": "our DFT code", "structure_from": "PBE", "calculation": "small strains", "values": {"bulk modulus": 56.3}, "minus_measured": {"bulk modulus": -10.5}, "vCPU_hours": 0.017, "longest_run": "Our DFT code, PBE relaxation in a fixed cell for the elastic constants (2 atoms, 7×7×7 k-mesh, 3 steps): 12 s on 4 vCPUs (Intel Xeon)"}, {"method": "PBEsol", "program": "our DFT code", "structure_from": "PBEsol", "calculation": "small strains", "values": {"bulk modulus": 60.2}, "minus_measured": {"bulk modulus": -6.6}, "vCPU_hours": 0.018, "longest_run": "Our DFT code, PBEsol relaxation in a fixed cell for the elastic constants (2 atoms, 432 k-points, 3 steps): 13 s on 4 vCPUs (Intel Xeon)"}, {"method": "PBEsol, Reuss's bound at 300 K, on the crystal relaxed again in that", "program": "Our DFT code; the learned potential PET-OMAD; the learned potential PET-MAD; the learned potential PET-OMat", "relaxed_again_from": "r²SCAN", "calculation": "quasi-harmonic phonons", "notes": ["Learned potentials only chose its wavevectors and screened its stability."], "values": {"bulk modulus": 58.1}, "details": {"bulk modulus": "and 60.4 at 0 K without vibrations"}, "minus_measured": {"bulk modulus": -8.7}, "vCPU_hours": 0.36, "longest_run": "Our DFT code, PBEsol single point (8 atoms, 128 k-points): 21 s on 4 vCPUs (Intel Xeon)"}, {"method": "revPBE", "program": "our DFT code", "structure_from": "revPBE", "calculation": "small strains", "values": {"bulk modulus": 53.2}, "minus_measured": {"bulk modulus": -13.6}, "vCPU_hours": 0.011, "longest_run": "Our DFT code, revPBE relaxation in a fixed cell for the elastic constants (2 atoms, 7×7×7 k-mesh, 3 steps): 5 s on 4 vCPUs (Intel Xeon)"}, {"method": "RPBE", "program": "our DFT code", "structure_from": "RPBE", "calculation": "small strains", "values": {"bulk modulus": 52.4}, "minus_measured": {"bulk modulus": -14.4}, "vCPU_hours": 0.011, "longest_run": "Our DFT code, RPBE relaxation in a fixed cell for the elastic constants (2 atoms, 7×7×7 k-mesh, 3 steps): 5 s on 4 vCPUs (Intel Xeon)"}], "GGAs with dispersion forces": [{"method": "BEEF-vdW", "program": "VASP 6.6.1", "structure_from": "BEEF-vdW", "calculation": "small strains", "values": {"bulk modulus": 56.6}, "minus_measured": {"bulk modulus": -10.2}}, {"method": "optB86b-vdW", "program": "VASP 6.6.1", "structure_from": "optB86b-vdW", "calculation": "small strains", "values": {"bulk modulus": 58.0}, "minus_measured": {"bulk modulus": -8.8}}, {"method": "optB88-vdW", "program": "VASP 6.6.1", "structure_from": "optB88-vdW", "calculation": "small strains", "values": {"bulk modulus": 57.4}, "minus_measured": {"bulk modulus": -9.4}}, {"method": "PBE+D3", "program": "our DFT code", "structure_from": "PBE+D3", "calculation": "small strains", "values": {"bulk modulus": 61.7}, "minus_measured": {"bulk modulus": -5.1}, "vCPU_hours": 0.014, "longest_run": "Our DFT code, PBE+D3 relaxation in a fixed cell for the elastic constants (2 atoms, 432 k-points, 3 steps): 9 s on 4 vCPUs (Intel Xeon)"}, {"method": "rev-vdW-DF2", "program": "VASP 6.6.1", "structure_from": "rev-vdW-DF2", "calculation": "small strains", "values": {"bulk modulus": 57.7}, "minus_measured": {"bulk modulus": -9.1}}, {"method": "revPBE+D3", "program": "our DFT code", "structure_from": "revPBE+D3", "calculation": "small strains", "values": {"bulk modulus": 63.5}, "minus_measured": {"bulk modulus": -3.3}, "vCPU_hours": 0.0078, "longest_run": "Our DFT code, revPBE+D3 relaxation in a fixed cell for the elastic constants (2 atoms, 432 k-points, 3 steps): 4 s on 4 vCPUs (Intel Xeon)"}, {"method": "rVV10", "program": "VASP 6.6.1", "structure_from": "rVV10", "calculation": "small strains", "values": {"bulk modulus": 56.1}, "minus_measured": {"bulk modulus": -10.7}}, {"method": "vdW-DF-cx", "program": "VASP 6.6.1", "structure_from": "vdW-DF-cx", "calculation": "small strains", "values": {"bulk modulus": 58.5}, "minus_measured": {"bulk modulus": -8.3}}, {"method": "vdW-DF2", "program": "VASP 6.6.1", "structure_from": "vdW-DF2", "calculation": "small strains", "values": {"bulk modulus": 51.1}, "minus_measured": {"bulk modulus": -15.7}}, {"method": "vdW-DF3-opt2", "program": "VASP 6.6.1", "structure_from": "vdW-DF3-opt2", "calculation": "small strains", "values": {"bulk modulus": 58.8}, "minus_measured": {"bulk modulus": -8.0}}], "meta-GGAs": [{"method": "LAK", "program": "VASP 6.6.1", "structure_from": "LAK", "calculation": "small strains", "values": {"bulk modulus": 56.7}, "minus_measured": {"bulk modulus": -10.1}}, {"method": "MS2", "program": "VASP 6.6.1", "structure_from": "MS2", "calculation": "small strains", "values": {"bulk modulus": 61.9}, "minus_measured": {"bulk modulus": -4.9}}, {"method": "OFR2", "program": "VASP 6.6.1", "structure_from": "OFR2", "calculation": "small strains", "values": {"bulk modulus": 58.9}, "minus_measured": {"bulk modulus": -7.9}}, {"method": "revTPSS", "program": "VASP 6.6.1", "structure_from": "revTPSS", "calculation": "small strains", "values": {"bulk modulus": 57.2}, "minus_measured": {"bulk modulus": -9.6}}, {"method": "r²SCAN", "program": "our DFT code", "structure_from": "r²SCAN", "calculation": "small strains", "values": {"bulk modulus": 59.3}, "minus_measured": {"bulk modulus": -7.5}, "vCPU_hours": 0.051, "longest_run": "Our DFT code, r²SCAN relaxation in a fixed cell for the elastic constants (2 atoms, 7×7×7 k-mesh, 3 steps): 24 s on 4 vCPUs (Intel Xeon)"}, {"method": "r²SCAN", "program": "VASP 6.6.1", "structure_from": "r²SCAN", "calculation": "small strains", "values": {"bulk modulus": 58.9}, "minus_measured": {"bulk modulus": -7.9}}, {"method": "r²SCAN+D3", "program": "our DFT code", "structure_from": "r²SCAN+D3", "calculation": "small strains", "values": {"bulk modulus": 61.3}, "minus_measured": {"bulk modulus": -5.5}, "vCPU_hours": 0.02, "longest_run": "Our DFT code, r²SCAN+D3 relaxation in a fixed cell for the elastic constants (2 atoms, 432 k-points, 3 steps): 9 s on 4 vCPUs (Intel Xeon)"}, {"method": "r²SCAN+D4", "program": "our DFT code", "structure_from": "r²SCAN+D4", "calculation": "small strains", "values": {"bulk modulus": 60.6}, "minus_measured": {"bulk modulus": -6.2}, "vCPU_hours": 0.026, "longest_run": "Our DFT code, r²SCAN+D4 relaxation in a fixed cell for the elastic constants (2 atoms, 432 k-points, 3 steps): 10 s on 4 vCPUs (Intel Xeon)"}, {"method": "r²SCAN+rVV10", "program": "our DFT code", "structure_from": "r²SCAN+rVV10", "calculation": "small strains", "values": {"bulk modulus": 60.8}, "minus_measured": {"bulk modulus": -6.0}, "vCPU_hours": 0.028, "longest_run": "Our DFT code, r²SCAN+rVV10 relaxation in a fixed cell for the elastic constants (2 atoms, 432 k-points, 3 steps): 13 s on 4 vCPUs (Intel Xeon)"}, {"method": "r²SCAN, Reuss's bound at 300 K", "program": "Our DFT code; the learned potential PET-OMAD; the learned potential PET-MAD; the learned potential PET-OMat", "structure_from": "r²SCAN", "calculation": "quasi-harmonic phonons", "notes": ["Learned potentials only chose its wavevectors and screened its stability."], "values": {"bulk modulus": 57.0}, "details": {"bulk modulus": "and 59.3 at 0 K without vibrations"}, "minus_measured": {"bulk modulus": -9.8}, "vCPU_hours": 0.79, "longest_run": "Our DFT code, r²SCAN single point (8 atoms, 128 k-points): 48 s on 4 vCPUs (Intel Xeon)"}, {"method": "SCAN", "program": "VASP 6.6.1", "structure_from": "SCAN", "calculation": "small strains", "values": {"bulk modulus": 59.3}, "minus_measured": {"bulk modulus": -7.5}}], "hybrid functionals": [{"method": "B3LYP", "program": "our DFT code", "structure_from": "B3LYP", "calculation": "small strains in a hybrid", "notes": ["Our DFT code strained the relaxed crystal in B3LYP. Its stresses are corrected for a coarse k-mesh by runs of r²SCAN."], "values": {"bulk modulus": 55.3}, "minus_measured": {"bulk modulus": -11.5}, "vCPU_hours": 0.32, "longest_run": "Our DFT code, B3LYP relaxation in a fixed cell for the elastic constants (2 atoms, 5×5×5 k-mesh, 3 steps): 34 s on 16 vCPUs (Intel Xeon)"}, {"method": "HSE06", "program": "our DFT code", "structure_from": "HSE06", "calculation": "small strains in HSE06", "notes": ["Our DFT code strained the relaxed crystal in HSE06. Its stresses are corrected for a coarse k-mesh by runs of r²SCAN."], "values": {"bulk modulus": 60.3}, "minus_measured": {"bulk modulus": -6.5}, "vCPU_hours": 0.11, "longest_run": "Our DFT code, HSE06 relaxation in a fixed cell for the elastic constants (2 atoms, 5×5×5 k-mesh, 1 step): 12 s on 16 vCPUs (Intel Xeon)"}, {"method": "HSE06+D3", "program": "our DFT code", "structure_from": "HSE06+D3", "calculation": "small strains in HSE06", "notes": ["Our DFT code strained the relaxed crystal in HSE06+D3. Its stresses are corrected for a coarse k-mesh by runs of r²SCAN+rVV10."], "values": {"bulk modulus": 66.6}, "minus_measured": {"bulk modulus": -0.2}, "vCPU_hours": 0.2, "longest_run": "Our DFT code, HSE06+D3 relaxation in a fixed cell for the elastic constants (2 atoms, 5×5×5 k-mesh, 2 steps): 27 s on 16 vCPUs (Intel Xeon)"}, {"method": "HSEsol", "program": "our DFT code", "structure_from": "HSEsol", "calculation": "small strains in a hybrid", "notes": ["Our DFT code strained the relaxed crystal in HSEsol. Its stresses are corrected for a coarse k-mesh by runs of r²SCAN."], "values": {"bulk modulus": 62.6}, "minus_measured": {"bulk modulus": -4.2}, "vCPU_hours": 0.11, "longest_run": "Our DFT code, HSEsol relaxation in a fixed cell for the elastic constants (2 atoms, 5×5×5 k-mesh, 2 steps): 11 s on 16 vCPUs (AMD EPYC)"}, {"method": "PBE0", "program": "our DFT code", "structure_from": "PBE0", "calculation": "small strains in a hybrid", "notes": ["Our DFT code strained the relaxed crystal in PBE0. Its stresses are corrected for a coarse k-mesh by runs of r²SCAN."], "values": {"bulk modulus": 60.6}, "minus_measured": {"bulk modulus": -6.2}, "vCPU_hours": 0.081, "longest_run": "Our DFT code, r²SCAN relaxation in a fixed cell for the elastic constants (2 atoms, 432 k-points, 3 steps): 7 s on 4 vCPUs (AMD EPYC)"}, {"method": "r²SCAN0", "program": "our DFT code", "structure_from": "r²SCAN0", "calculation": "small strains in a hybrid", "notes": ["Our DFT code strained the relaxed crystal in r²SCAN0. Its stresses are corrected for a coarse k-mesh by runs of r²SCAN."], "values": {"bulk modulus": 61.6}, "minus_measured": {"bulk modulus": -5.2}, "vCPU_hours": 0.15, "longest_run": "Our DFT code, r²SCAN0 relaxation in a fixed cell for the elastic constants (2 atoms, 5×5×5 k-mesh, 2 steps): 15 s on 16 vCPUs (Intel Xeon)"}, {"method": "r²SCANh", "program": "our DFT code", "structure_from": "r²SCANh", "calculation": "small strains in a hybrid", "notes": ["Our DFT code strained the relaxed crystal in r²SCANh. Its stresses are corrected for a coarse k-mesh by runs of r²SCAN."], "values": {"bulk modulus": 60.3}, "minus_measured": {"bulk modulus": -6.5}, "vCPU_hours": 0.12, "longest_run": "Our DFT code, r²SCANh relaxation in a fixed cell for the elastic constants (2 atoms, 5×5×5 k-mesh, 2 steps): 12 s on 16 vCPUs (Intel Xeon)"}], "the RPA": [{"method": "RPA", "program": "VASP 6.6.1; our DFT code", "structure_from": "r²SCAN", "calculation": "the RPA on the bulk modulus", "uncertainty_of_the_calculation": {"bulk modulus": 3.4}, "values": {"bulk modulus": 61.3}, "minus_measured": {"bulk modulus": -5.5}}], "quantum Monte Carlo and coupled clusters": [{"method": "AFQMC, under hydrostatic pressure", "program": "Our DFT code; VASP 6.6.1", "structure_from": "r²SCAN", "calculation": "AFQMC on the volume", "qualified_as": {"bulk modulus": "in a supercell of 8 atoms, carried to the infinite crystal by the RPA"}, "uncertainty_of_the_calculation": {"bulk modulus": 5.0}, "notes": ["Our DFT code calculated the energy by auxiliary-field quantum Monte Carlo (AFQMC) at 20.48, 22.64 and 25.02 Å³ per atom, in a supercell of 8 atoms at one k-point, with a basis made from PBEsol's orbitals. VASP carried it to the infinite crystal by the random-phase approximation (RPA) on Hartree–Fock orbitals."], "values": {"bulk modulus": 61.9}, "minus_measured": {"bulk modulus": -4.9}}]}}